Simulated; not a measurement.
{"formula": "La2O3", "space_group": "Ia-3", "property": "cell", "units": {"volume": "Å³ per atom", "a": "Å"}, "notes": ["The measured volume is a single paper's, mostly at room temperature, and other papers' can differ from it by 1 or 2%.", "A calculated cell leaves out zero-point and thermal expansion, unless its method names them.", "The starting structure is a calculated one from the Materials Project, with 40 atoms in the primitive cell.", "A method without structure_from relaxed the crystal itself. Its time sums all of its runs on this crystal, with any search of magnetic orders. A method with structure_from starts from that ground state, whose runs its time leaves out, and so does one with relaxed_again_from, which then relaxes the crystal by its own method. Runs on elements and free atoms, which many crystals share, are mostly left out too. Machines differ, so like runs' times can differ severalfold. K-points are counted before symmetry."], "measured": [{"quantity": "volume", "value": 18.62, "conditions": "at an unlisted temperature", "source": "Bommer, Zeitschrift für anorganische und allgemeine Chemie 241, 273, 1939; COD 1537842", "remark": "Cells that old were often given in kX units, and so may be 0.2% too short."}, {"quantity": "a", "value": 11.42, "conditions": "at an unlisted temperature", "source": "Bommer, Zeitschrift für anorganische und allgemeine Chemie 241, 273, 1939; COD 1537842"}], "calculated": {"learned potentials": [{"method": "MACE-MPA-0 (a learned potential that was trained on PBE), at its own relaxed structure and not DFT's", "program": "UPET 0.3.1; MACE 0.3.16; ASE 3.30", "calculation": "a look by learned potentials", "values": {"volume": 18.51}, "minus_measured": {"volume": -0.11}, "vCPU_hours": 0.5, "longest_run": "The learned potentials MACE-MPA-0, PET-MAD, PET-OMat and PET-OMATPES, relaxation in each (25 atoms): 65 s on 4 vCPUs (AMD EPYC)", "time_is_shared_with": ["PET-MAD", "PET-OMATPES", "PET-OMat"]}, {"method": "PET-MAD (a learned potential that was trained on r²SCAN), at its own relaxed structure and not DFT's", "program": "UPET 0.3.1; MACE 0.3.16; ASE 3.30", "calculation": "a look by learned potentials", "values": {"volume": 18.2}, "minus_measured": {"volume": -0.42}, "vCPU_hours": 0.5, "longest_run": "The learned potentials MACE-MPA-0, PET-MAD, PET-OMat and PET-OMATPES, relaxation in each (25 atoms): 65 s on 4 vCPUs (AMD EPYC)", "time_is_shared_with": ["PET-OMATPES", "PET-OMat", "MACE-MPA-0"]}, {"method": "PET-OMat (a learned potential that was trained on PBE), at its own relaxed structure and not DFT's", "program": "UPET 0.3.1; MACE 0.3.16; ASE 3.30", "calculation": "a look by learned potentials", "values": {"volume": 18.51}, "minus_measured": {"volume": -0.11}, "vCPU_hours": 0.5, "longest_run": "The learned potentials MACE-MPA-0, PET-MAD, PET-OMat and PET-OMATPES, relaxation in each (25 atoms): 65 s on 4 vCPUs (AMD EPYC)", "time_is_shared_with": ["PET-MAD", "PET-OMATPES", "MACE-MPA-0"]}, {"method": "PET-OMATPES (a learned potential that was trained on r²SCAN), at its own relaxed structure and not DFT's", "program": "UPET 0.3.1; MACE 0.3.16; ASE 3.30", "calculation": "a look by learned potentials", "values": {"volume": 18.33}, "minus_measured": {"volume": -0.29}, "vCPU_hours": 0.5, "longest_run": "The learned potentials MACE-MPA-0, PET-MAD, PET-OMat and PET-OMATPES, relaxation in each (25 atoms): 65 s on 4 vCPUs (AMD EPYC)", "time_is_shared_with": ["PET-MAD", "PET-OMat", "MACE-MPA-0"]}], "the local density approximation": [{"method": "LDA", "program": "our DFT code", "values": {"volume": 17.54, "a": 11.195}, "minus_measured": {"volume": -1.08, "a": -0.225}, "volume_above_measured_percent": -5.8, "vCPU_hours": 0.53, "longest_run": "Our DFT code, LDA single point with band energies (40 atoms, 3×3×3 k-mesh, bands at 19 k-points): 56 s on 16 vCPUs (Intel Xeon)"}], "GGAs": [{"method": "AM05", "program": "VASP 6.6.1", "values": {"volume": 18.01, "a": 11.295}, "minus_measured": {"volume": -0.61, "a": -0.125}, "volume_above_measured_percent": -3.3}, {"method": "BLYP", "program": "our DFT code", "values": {"volume": 19.21, "a": 11.54}, "minus_measured": {"volume": 0.59, "a": 0.12}, "volume_above_measured_percent": 3.2, "vCPU_hours": 0.48, "longest_run": "Our DFT code, BLYP single point (40 atoms, 3×3×3 k-mesh, spin-polarised): 60 s on 4 vCPUs (Intel Xeon)"}, {"method": "PBE", "program": "VASP 6.6.1", "values": {"volume": 18.54, "a": 11.404}, "minus_measured": {"volume": -0.08, "a": -0.016}, "volume_above_measured_percent": -0.4}, {"method": "PBE", "program": "our DFT code", "values": {"volume": 18.57, "a": 11.41}, "minus_measured": {"volume": -0.05, "a": -0.01}, "volume_above_measured_percent": -0.3, "vCPU_hours": 0.51, "longest_run": "Our DFT code, PBE single point (40 atoms, 3×3×3 k-mesh, spin-polarised): 57 s on 4 vCPUs (Intel Xeon)"}, {"method": "PBEsol", "program": "our DFT code", "values": {"volume": 17.95, "a": 11.281}, "minus_measured": {"volume": -0.67, "a": -0.139}, "volume_above_measured_percent": -3.6, "vCPU_hours": 0.42, "longest_run": "Our DFT code, PBEsol single point (40 atoms, 3×3×3 k-mesh, spin-polarised): 60 s on 4 vCPUs (Intel Xeon)"}, {"method": "PBEsol", "program": "VASP 6.6.1", "values": {"volume": 17.92, "a": 11.275}, "minus_measured": {"volume": -0.7, "a": -0.145}, "volume_above_measured_percent": -3.8}, {"method": "revPBE", "program": "our DFT code", "values": {"volume": 18.89, "a": 11.476}, "minus_measured": {"volume": 0.27, "a": 0.056}, "volume_above_measured_percent": 1.5, "vCPU_hours": 0.63, "longest_run": "Our DFT code, revPBE single point (40 atoms, 3×3×3 k-mesh, spin-polarised): 59 s on 4 vCPUs (Intel Xeon)"}, {"method": "RPBE", "program": "our DFT code", "values": {"volume": 19.01, "a": 11.5}, "minus_measured": {"volume": 0.39, "a": 0.08}, "volume_above_measured_percent": 2.1, "vCPU_hours": 0.5, "longest_run": "Our DFT code, RPBE single point (40 atoms, 3×3×3 k-mesh, spin-polarised): 61 s on 4 vCPUs (Intel Xeon)"}], "GGAs with dispersion forces": [{"method": "BEEF-vdW", "program": "VASP 6.6.1", "values": {"volume": 18.8, "a": 11.457}, "minus_measured": {"volume": 0.18, "a": 0.037}, "volume_above_measured_percent": 1.0}, {"method": "optB86b-vdW", "program": "VASP 6.6.1", "values": {"volume": 18.23, "a": 11.34}, "minus_measured": {"volume": -0.39, "a": -0.08}, "volume_above_measured_percent": -2.1}, {"method": "optB88-vdW", "program": "VASP 6.6.1", "values": {"volume": 18.42, "a": 11.381}, "minus_measured": {"volume": -0.2, "a": -0.039}, "volume_above_measured_percent": -1.0}, {"method": "PBE+D3", "program": "our DFT code", "values": {"volume": 18.23, "a": 11.34}, "minus_measured": {"volume": -0.39, "a": -0.08}, "volume_above_measured_percent": -2.1, "vCPU_hours": 0.64, "longest_run": "Our DFT code, PBE+D3 single point with band energies (40 atoms, 3×3×3 k-mesh, bands at 19 k-points): 60 s on 16 vCPUs (Intel Xeon)"}, {"method": "rev-vdW-DF2", "program": "VASP 6.6.1", "values": {"volume": 18.29, "a": 11.352}, "minus_measured": {"volume": -0.33, "a": -0.068}, "volume_above_measured_percent": -1.8}, {"method": "revPBE+D3", "program": "our DFT code", "values": {"volume": 18.25, "a": 11.345}, "minus_measured": {"volume": -0.37, "a": -0.075}, "volume_above_measured_percent": -2.0, "vCPU_hours": 0.49, "longest_run": "Our DFT code, revPBE+D3 single point (40 atoms, 3×3×3 k-mesh, spin-polarised): 60 s on 4 vCPUs (Intel Xeon)"}, {"method": "rVV10", "program": "VASP 6.6.1", "values": {"volume": 18.8, "a": 11.457}, "minus_measured": {"volume": 0.18, "a": 0.037}, "volume_above_measured_percent": 1.0}, {"method": "vdW-DF-cx", "program": "VASP 6.6.1", "values": {"volume": 18.06, "a": 11.304}, "minus_measured": {"volume": -0.56, "a": -0.116}, "volume_above_measured_percent": -3.0}, {"method": "vdW-DF2", "program": "VASP 6.6.1", "values": {"volume": 19.56, "a": 11.61}, "minus_measured": {"volume": 0.94, "a": 0.19}, "volume_above_measured_percent": 5.1}, {"method": "vdW-DF3-opt2", "program": "VASP 6.6.1", "values": {"volume": 18.21, "a": 11.337}, "minus_measured": {"volume": -0.41, "a": -0.083}, "volume_above_measured_percent": -2.2}], "meta-GGAs": [{"method": "LAK", "program": "VASP 6.6.1", "values": {"volume": 18.9, "a": 11.477}, "minus_measured": {"volume": 0.28, "a": 0.057}, "volume_above_measured_percent": 1.5}, {"method": "MS2", "program": "VASP 6.6.1", "values": {"volume": 18.08, "a": 11.31}, "minus_measured": {"volume": -0.54, "a": -0.11}, "volume_above_measured_percent": -2.9}, {"method": "revTPSS", "program": "VASP 6.6.1", "values": {"volume": 18.36, "a": 11.367}, "minus_measured": {"volume": -0.26, "a": -0.053}, "volume_above_measured_percent": -1.4}, {"method": "r²SCAN", "program": "our DFT code", "values": {"volume": 18.42, "a": 11.379}, "minus_measured": {"volume": -0.2, "a": -0.041}, "volume_above_measured_percent": -1.1, "vCPU_hours": 0.39, "longest_run": "Our DFT code, r²SCAN single point with band energies (40 atoms, 3×3×3 k-mesh, bands at 25 k-points): 20 s on 16 vCPUs (AMD EPYC)"}, {"method": "r²SCAN", "program": "ABINIT 10.8.3", "values": {"volume": 18.55, "a": 11.406}, "minus_measured": {"volume": -0.07, "a": -0.014}, "volume_above_measured_percent": -0.4}, {"method": "r²SCAN+D3", "program": "our DFT code", "values": {"volume": 18.26, "a": 11.347}, "minus_measured": {"volume": -0.36, "a": -0.073}, "volume_above_measured_percent": -1.9, "vCPU_hours": 0.56, "longest_run": "Our DFT code, r²SCAN+D3 single point with band energies (40 atoms, 3×3×3 k-mesh, bands at 19 k-points): 39 s on 16 vCPUs (Intel Xeon)"}, {"method": "r²SCAN+D4", "program": "our DFT code", "values": {"volume": 18.29, "a": 11.352}, "minus_measured": {"volume": -0.33, "a": -0.068}, "volume_above_measured_percent": -1.8, "vCPU_hours": 0.63, "longest_run": "Our DFT code, r²SCAN+D4 single point (40 atoms, 3×3×3 k-mesh, spin-polarised): 39 s on 16 vCPUs (Intel Xeon)"}, {"method": "r²SCAN+rVV10", "program": "our DFT code", "values": {"volume": 18.25, "a": 11.345}, "minus_measured": {"volume": -0.37, "a": -0.075}, "volume_above_measured_percent": -2.0, "vCPU_hours": 0.33, "H100_GPU_hours": 0.00094, "longest_run": "Our DFT code, r²SCAN+rVV10 single point with band energies (40 atoms, 3×3×3 k-mesh, bands at 19 k-points): 77 s on 4 vCPUs (Intel Xeon)"}, {"method": "SCAN", "program": "VASP 6.6.1", "values": {"volume": 18.23, "a": 11.341}, "minus_measured": {"volume": -0.39, "a": -0.079}, "volume_above_measured_percent": -2.1}], "hybrid functionals": [{"method": "B3LYP", "program": "our DFT code", "values": {"volume": 18.82, "a": 11.462}, "minus_measured": {"volume": 0.2, "a": 0.042}, "volume_above_measured_percent": 1.1, "vCPU_hours": 1.0, "longest_run": "Our DFT code, B3LYP relaxation (40 atoms, 2×2×2 k-mesh, 5 steps): 48 s on 16 vCPUs (AMD EPYC)"}, {"method": "HSE06", "program": "our DFT code", "values": {"volume": 18.26, "a": 11.347}, "minus_measured": {"volume": -0.36, "a": -0.073}, "volume_above_measured_percent": -1.9, "vCPU_hours": 0.87, "H100_GPU_hours": 0.00091, "longest_run": "Our DFT code, HSE06 relaxation (40 atoms, 2×2×2 k-mesh, 4 steps): 78 s on 16 vCPUs (Intel Xeon)"}, {"method": "HSE06+D3", "program": "our DFT code", "values": {"volume": 17.79, "a": 11.249}, "minus_measured": {"volume": -0.83, "a": -0.171}, "volume_above_measured_percent": -4.4, "vCPU_hours": 1.4, "longest_run": "Our DFT code, HSE06+D3 relaxation (40 atoms, 2×2×2 k-mesh, 5 steps): 2.4 min on 16 vCPUs (Intel Xeon)"}, {"method": "HSEsol", "program": "our DFT code", "values": {"volume": 17.87, "a": 11.264}, "minus_measured": {"volume": -0.75, "a": -0.156}, "volume_above_measured_percent": -4.0, "vCPU_hours": 6.9, "longest_run": "Our DFT code, HSEsol relaxation (40 atoms, 2×2×2 k-mesh, 6 steps): 19 min on 16 vCPUs (Intel Xeon)"}, {"method": "PBE0", "program": "our DFT code", "values": {"volume": 18.27, "a": 11.349}, "minus_measured": {"volume": -0.35, "a": -0.071}, "volume_above_measured_percent": -1.8, "vCPU_hours": 1.7, "longest_run": "Our DFT code, PBE0 relaxation (40 atoms, 2×2×2 k-mesh, 4 steps): 3.6 min on 16 vCPUs (Intel Xeon)"}, {"method": "r²SCAN0", "program": "our DFT code", "values": {"volume": 18.25, "a": 11.344}, "minus_measured": {"volume": -0.37, "a": -0.076}, "volume_above_measured_percent": -2.0, "vCPU_hours": 1.5, "longest_run": "Our DFT code, r²SCAN single point with band energies (40 atoms, 3×3×3 k-mesh, bands at 25 k-points): 98 s on 16 vCPUs (Intel Xeon)"}, {"method": "r²SCANh", "program": "our DFT code", "values": {"volume": 18.35, "a": 11.365}, "minus_measured": {"volume": -0.27, "a": -0.055}, "volume_above_measured_percent": -1.4, "vCPU_hours": 0.94, "longest_run": "Our DFT code, r²SCANh relaxation (40 atoms, 2×2×2 k-mesh, 4 steps): 61 s on 16 vCPUs (Intel Xeon)"}]}, "without_a_value": [{"methods": ["HSE06 in VASP", "r²SCAN in VASP"], "why": "It gave no result. The electrons did not reach self-consistency."}, {"methods": ["r²SCAN-L in VASP"], "why": "Our set-up doesn't run it."}, {"methods": ["OFR2 in VASP"], "why": "Our set-up doesn't run it."}]}